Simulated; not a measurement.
{"formula": "CdTe", "space_group": "F-43m", "property": "permittivity and refractive index", "units": {}, "notes": ["A static permittivity can change greatly with temperature where a phonon is soft.", "An index that is measured with visible or near-infrared light lies above its long-wavelength limit, and the more so the nearer the light is to the gap.", "The starting structure is a measured one from the Crystallography Open Database, with 2 atoms in the primitive cell.", "A method without structure_from relaxed the crystal itself. Its time sums all of its runs on this crystal, with any search of magnetic orders. A method with structure_from starts from that ground state, whose runs its time leaves out, and so does one with relaxed_again_from, which then relaxes the crystal by its own method. Runs on elements and free atoms, which many crystals share, are mostly left out too. Machines differ, so like runs' times can differ severalfold. K-points are counted before symmetry."], "caution": "Some of these results are doubtful; see the notes after them.", "measured": [{"quantity": "static permittivity", "value": 10.31, "conditions": "extrapolated to 0 K, by low-frequency capacitance measurements", "source": "Strzalkowski et al., Applied Physics Letters, 1976"}, {"quantity": "electronic permittivity", "value": 7.21, "conditions": "at 300 K", "source": "quoted by Skelton et al., arXiv:2005.00277, 2020"}, {"quantity": "refractive index", "value": 2.672, "conditions": "for light of 10 μm, at 300 K", "source": "quoted by Durvasula and Murarka, GACIAC HB-84-01, 1984"}], "calculated": {"the local density approximation": [{"method": "LDA", "program": "our DFT code", "structure_from": "LDA", "calculation": "the dielectric response", "qualified_as": {"refractive index": "of the electrons alone, at long wavelengths"}, "caution": "Some of these results are doubtful; see the notes after them.", "values": {"static permittivity": 11.9, "electronic permittivity": 9.29, "refractive index": 3.05}, "minus_measured": {"static permittivity": 1.6, "electronic permittivity": 2.08, "refractive index": 0.38}, "vCPU_hours": 0.029, "longest_run": "Our DFT code, LDA DFPT Γ-point phonons, permittivity and Born charges with their ground state (2 atoms, 8×8×8 k-mesh, 10×10×10 non-uniform k-mesh for the field's response in a reduced basis): 26 s on 4 vCPUs (Intel Xeon)", "notes_on_the_results": {"notes": ["In LDA, whose gaps are usually too narrow, the least direct gap is only 0.61 eV, so the index and the figures that follow from it may be too large."]}}], "GGAs": [{"method": "PBE", "program": "our DFT code", "structure_from": "PBE", "calculation": "the dielectric response", "qualified_as": {"refractive index": "of the electrons alone, at long wavelengths"}, "caution": "Some of these results are doubtful; see the notes after them.", "values": {"static permittivity": 12.6, "electronic permittivity": 9.05, "refractive index": 3.01}, "minus_measured": {"static permittivity": 2.3, "electronic permittivity": 1.84, "refractive index": 0.34}, "vCPU_hours": 0.096, "longest_run": "Our DFT code, PBE DFPT Γ-point phonons, permittivity and Born charges with their ground state (2 atoms, 8×8×8 k-mesh, 10×10×10 non-uniform k-mesh for the field's response in a reduced basis): 86 s on 4 vCPUs (Intel Xeon)", "notes_on_the_results": {"notes": ["In PBE, whose gaps are usually too narrow, the least direct gap is only 0.59 eV, so the index and the figures that follow from it may be too large."]}}, {"method": "PBEsol", "program": "our DFT code", "structure_from": "PBEsol", "calculation": "the dielectric response", "qualified_as": {"refractive index": "of the electrons alone, at long wavelengths"}, "caution": "Some of these results are doubtful; see the notes after them.", "values": {"static permittivity": 12.0, "electronic permittivity": 9.06, "refractive index": 3.01}, "minus_measured": {"static permittivity": 1.7, "electronic permittivity": 1.85, "refractive index": 0.34}, "vCPU_hours": 0.039, "longest_run": "Our DFT code, PBEsol DFPT Γ-point phonons, permittivity and Born charges with their ground state (2 atoms, 8×8×8 k-mesh, 10×10×10 non-uniform k-mesh for the field's response in a reduced basis): 35 s on 4 vCPUs (Intel Xeon)", "notes_on_the_results": {"notes": ["In PBEsol, whose gaps are usually too narrow, the least direct gap is only 0.65 eV, so the index and the figures that follow from it may be too large."]}}, {"method": "PBEsol", "program": "our DFT code", "structure_from": "r²SCAN+rVV10", "calculation": "the electrons' response", "qualified_as": {"electronic permittivity": "on the structure from r²SCAN+rVV10", "refractive index": "on the structure from r²SCAN+rVV10, of the electrons alone, at long wavelengths"}, "values": {"electronic permittivity": 9.15, "refractive index": 3.02}, "minus_measured": {"electronic permittivity": 1.94, "refractive index": 0.35}, "vCPU_hours": 0.024, "longest_run": "Our DFT code, PBEsol DFPT permittivity and Born charges with their ground state (2 atoms, 7×7×7 k-mesh, 10×10×10 non-uniform k-mesh for the field's response in a reduced basis): 20 s on 4 vCPUs (Intel Xeon)"}, {"method": "revPBE", "program": "our DFT code", "structure_from": "revPBE", "calculation": "the dielectric response", "qualified_as": {"refractive index": "of the electrons alone, at long wavelengths"}, "caution": "Some of these results are doubtful; see the notes after them.", "values": {"static permittivity": 12.9, "electronic permittivity": 8.86, "refractive index": 2.98}, "minus_measured": {"static permittivity": 2.6, "electronic permittivity": 1.65, "refractive index": 0.31}, "vCPU_hours": 0.036, "longest_run": "Our DFT code, revPBE DFPT Γ-point phonons, permittivity and Born charges with their ground state (2 atoms, 8×8×8 k-mesh, 10×10×10 non-uniform k-mesh for the field's response in a reduced basis): 32 s on 4 vCPUs (Intel Xeon)", "notes_on_the_results": {"notes": ["In revPBE, whose gaps are usually too narrow, the least direct gap is only 0.60 eV, so the index and the figures that follow from it may be too large."]}}, {"method": "RPBE", "program": "our DFT code", "structure_from": "RPBE", "calculation": "the dielectric response", "qualified_as": {"refractive index": "of the electrons alone, at long wavelengths"}, "caution": "Some of these results are doubtful; see the notes after them.", "values": {"static permittivity": 13.0, "electronic permittivity": 8.81, "refractive index": 2.97}, "minus_measured": {"static permittivity": 2.7, "electronic permittivity": 1.6, "refractive index": 0.3}, "vCPU_hours": 0.041, "longest_run": "Our DFT code, RPBE DFPT Γ-point phonons, permittivity and Born charges with their ground state (2 atoms, 8×8×8 k-mesh, 10×10×10 non-uniform k-mesh for the field's response in a reduced basis): 37 s on 4 vCPUs (Intel Xeon)", "notes_on_the_results": {"notes": ["In RPBE, whose gaps are usually too narrow, the least direct gap is only 0.60 eV, so the index and the figures that follow from it may be too large."]}}], "GGAs with dispersion forces": [{"method": "PBE+D3", "program": "our DFT code", "structure_from": "PBE+D3", "calculation": "the dielectric response", "qualified_as": {"refractive index": "of the electrons alone, at long wavelengths"}, "caution": "Some of these results are doubtful; see the notes after them.", "values": {"static permittivity": 11.7, "electronic permittivity": 8.75, "refractive index": 2.96}, "minus_measured": {"static permittivity": 1.4, "electronic permittivity": 1.54, "refractive index": 0.29}, "vCPU_hours": 0.033, "longest_run": "Our DFT code, PBE+D3 DFPT Γ-point phonons, permittivity and Born charges with their ground state (2 atoms, 8×8×8 k-mesh, 10×10×10 non-uniform k-mesh for the field's response in a reduced basis): 30 s on 4 vCPUs (AMD EPYC)", "notes_on_the_results": {"notes": ["In PBE+D3, whose gaps are usually too narrow, the least direct gap is only 0.72 eV, so the index and the figures that follow from it may be too large."]}}, {"method": "revPBE+D3", "program": "our DFT code", "structure_from": "revPBE+D3", "calculation": "the dielectric response", "qualified_as": {"refractive index": "of the electrons alone, at long wavelengths"}, "caution": "Some of these results are doubtful; see the notes after them.", "values": {"static permittivity": 11.1, "electronic permittivity": 8.37, "refractive index": 2.89}, "minus_measured": {"static permittivity": 0.8, "electronic permittivity": 1.16, "refractive index": 0.22}, "vCPU_hours": 0.027, "longest_run": "Our DFT code, revPBE+D3 DFPT Γ-point phonons, permittivity and Born charges with their ground state (2 atoms, 7×7×7 k-mesh, 10×10×10 non-uniform k-mesh for the field's response in a reduced basis): 24 s on 4 vCPUs (Intel Xeon)", "notes_on_the_results": {"notes": ["In revPBE+D3, whose gaps are usually too narrow, the least direct gap is only 0.88 eV, so the index and the figures that follow from it may be too large."]}}], "meta-GGAs": [{"method": "r²SCAN", "program": "our DFT code", "structure_from": "r²SCAN+rVV10", "calculation": "the dielectric response", "qualified_as": {"refractive index": "of the electrons alone, at long wavelengths"}, "caution": "Some of these results are doubtful; see the notes after them.", "values": {"electronic permittivity": 7.49, "refractive index": 2.74}, "minus_measured": {"electronic permittivity": 0.28, "refractive index": 0.07}, "vCPU_hours": 0.092, "longest_run": "Our DFT code, r²SCAN DFPT permittivity and Born charges with their ground state (2 atoms, 7×7×7 k-mesh, 10×10×10 non-uniform k-mesh for the field's response in a reduced basis): 59 s on 4 vCPUs (Intel Xeon)", "time_is_shared_with": ["r²SCAN+rVV10"], "notes_on_the_results": {"notes": ["In r²SCAN, whose gaps are usually too narrow, the least direct gap is only 1.17 eV, so the index and the figures that follow from it may be too large."]}}, {"method": "r²SCAN", "program": "our DFT code", "structure_from": "r²SCAN", "calculation": "the dielectric response", "qualified_as": {"refractive index": "of the electrons alone, at long wavelengths"}, "caution": "Some of these results are doubtful; see the notes after them.", "values": {"static permittivity": 10.7, "electronic permittivity": 7.53, "refractive index": 2.74}, "minus_measured": {"static permittivity": 0.4, "electronic permittivity": 0.32, "refractive index": 0.07}, "vCPU_hours": 0.081, "longest_run": "Our DFT code, r²SCAN DFPT Γ-point phonons, permittivity and Born charges with their ground state (2 atoms, 7×7×7 k-mesh, 10×10×10 non-uniform k-mesh for the field's response in a reduced basis): 73 s on 4 vCPUs (Intel Xeon)", "notes_on_the_results": {"notes": ["In r²SCAN, whose gaps are usually too narrow, the least direct gap is only 1.16 eV, so the index and the figures that follow from it may be too large."]}}, {"method": "r²SCAN", "program": "our DFT code", "structure_from": "r²SCAN+D4", "calculation": "the dielectric response", "qualified_as": {"refractive index": "of the electrons alone, at long wavelengths"}, "caution": "Some of these results are doubtful; see the notes after them.", "values": {"electronic permittivity": 7.5, "refractive index": 2.74}, "minus_measured": {"electronic permittivity": 0.29, "refractive index": 0.07}, "vCPU_hours": 0.063, "longest_run": "Our DFT code, r²SCAN DFPT permittivity and Born charges with their ground state (2 atoms, 7×7×7 k-mesh, 10×10×10 non-uniform k-mesh for the field's response in a reduced basis): 50 s on 4 vCPUs (Intel Xeon)", "time_is_shared_with": ["r²SCAN+D4"], "notes_on_the_results": {"notes": ["In r²SCAN, whose gaps are usually too narrow, the least direct gap is only 1.20 eV, so the index and the figures that follow from it may be too large."]}}, {"method": "r²SCAN with spin–orbit coupling", "program": "our DFT code", "structure_from": "r²SCAN+rVV10", "calculation": "an absorption spectrum with spin–orbit coupling", "qualified_as": {"electronic permittivity": "by independent particles and with the shift to HSE06's gap", "refractive index": "by independent particles and with the shift to HSE06's gap, at long wavelengths"}, "values": {"electronic permittivity": 7.23, "refractive index": 2.69}, "minus_measured": {"electronic permittivity": 0.02, "refractive index": 0.02}, "vCPU_hours": 0.77, "longest_run": "Our DFT code, r²SCAN single point with independent-particle optics (2 atoms, 7×7×7 k-mesh, 35×35×35 k-mesh for the optics, 13 empty bands): 2.5 min on 4 vCPUs (Intel Xeon)"}, {"method": "r²SCAN+D3", "program": "our DFT code", "structure_from": "r²SCAN+D3", "calculation": "the dielectric response", "qualified_as": {"refractive index": "of the electrons alone, at long wavelengths"}, "caution": "Some of these results are doubtful; see the notes after them.", "values": {"static permittivity": 10.5, "electronic permittivity": 7.49, "refractive index": 2.74}, "minus_measured": {"static permittivity": 0.2, "electronic permittivity": 0.28, "refractive index": 0.07}, "vCPU_hours": 0.063, "longest_run": "Our DFT code, r²SCAN+D3 DFPT Γ-point phonons, permittivity and Born charges with their ground state (2 atoms, 7×7×7 k-mesh, 10×10×10 non-uniform k-mesh for the field's response in a reduced basis): 57 s on 4 vCPUs (Intel Xeon)", "notes_on_the_results": {"notes": ["In r²SCAN+D3, whose gaps are usually too narrow, the least direct gap is only 1.22 eV, so the index and the figures that follow from it may be too large."]}}, {"method": "r²SCAN+D4", "program": "our DFT code", "structure_from": "r²SCAN+D4", "calculation": "the dielectric response", "caution": "Some of these results are doubtful; see the notes after them.", "values": {"static permittivity": 10.5}, "minus_measured": {"static permittivity": 0.2}, "vCPU_hours": 0.063, "longest_run": "Our DFT code, r²SCAN DFPT permittivity and Born charges with their ground state (2 atoms, 7×7×7 k-mesh, 10×10×10 non-uniform k-mesh for the field's response in a reduced basis): 50 s on 4 vCPUs (Intel Xeon)", "time_is_shared_with": ["r²SCAN"], "notes_on_the_results": {"notes": ["In r²SCAN, whose gaps are usually too narrow, the least direct gap is only 1.20 eV, so the index and the figures that follow from it may be too large."]}}, {"method": "r²SCAN+rVV10", "program": "our DFT code", "structure_from": "r²SCAN+rVV10", "calculation": "the dielectric response", "caution": "Some of these results are doubtful; see the notes after them.", "values": {"static permittivity": 10.5}, "minus_measured": {"static permittivity": 0.2}, "vCPU_hours": 0.092, "longest_run": "Our DFT code, r²SCAN DFPT permittivity and Born charges with their ground state (2 atoms, 7×7×7 k-mesh, 10×10×10 non-uniform k-mesh for the field's response in a reduced basis): 59 s on 4 vCPUs (Intel Xeon)", "time_is_shared_with": ["r²SCAN"], "notes_on_the_results": {"notes": ["In r²SCAN, whose gaps are usually too narrow, the least direct gap is only 1.17 eV, so the index and the figures that follow from it may be too large."]}}, {"method": "r²SCAN+rVV10", "program": "VASP 6.6.1", "structure_from": "r²SCAN+rVV10", "calculation": "the dielectric response", "qualified_as": {"refractive index": "of the electrons alone, at long wavelengths"}, "notes": ["VASP calculated the response to a field from finite fields, and the vibrations at Γ from displacements in r²SCAN+rVV10, for the crystal as our DFT code relaxed it."], "values": {"static permittivity": 10.4, "electronic permittivity": 7.47, "refractive index": 2.73}, "minus_measured": {"static permittivity": 0.1, "electronic permittivity": 0.26, "refractive index": 0.06}}, {"method": "r²SCAN+rVV10 with independent particles and r²SCAN+rVV10's gap", "program": "our DFT code", "structure_from": "r²SCAN+rVV10", "calculation": "an absorption spectrum", "qualified_as": {"refractive index": "at long wavelengths"}, "values": {"electronic permittivity": 7.76, "refractive index": 2.79}, "minus_measured": {"electronic permittivity": 0.55, "refractive index": 0.12}, "vCPU_hours": 0.013, "longest_run": "Our DFT code, r²SCAN+rVV10 single point with independent-particle optics (2 atoms, 6×6×6 k-mesh, 13 empty bands): 7 s on 4 vCPUs (Intel Xeon)"}], "hybrid functionals": [{"method": "B3LYP", "program": "our DFT code", "structure_from": "B3LYP", "calculation": "the dielectric response", "qualified_as": {"refractive index": "of the electrons alone, at long wavelengths"}, "caution": "Some of these results are doubtful; see the notes after them.", "values": {"static permittivity": 11.4, "electronic permittivity": 7.44, "refractive index": 2.73}, "minus_measured": {"static permittivity": 1.1, "electronic permittivity": 0.23, "refractive index": 0.06}, "vCPU_hours": 1.9, "longest_run": "Our DFT code, B3LYP DFPT Γ-point phonons with their ground state (2 atoms, 7×7×7 k-mesh): 3.9 min on 16 vCPUs (Intel Xeon)"}, {"method": "HSE06", "program": "our DFT code", "structure_from": "HSE06", "calculation": "the dielectric response", "qualified_as": {"refractive index": "of the electrons alone, at long wavelengths"}, "values": {"static permittivity": 10.3, "electronic permittivity": 7.08, "refractive index": 2.66}, "minus_measured": {"static permittivity": 0.0, "electronic permittivity": -0.13, "refractive index": -0.01}, "vCPU_hours": 1.2, "longest_run": "Our DFT code, HSE06 DFPT Γ-point phonons with their ground state (2 atoms, 7×7×7 k-mesh): 3.2 min on 16 vCPUs (Intel Xeon)"}, {"method": "HSE06", "program": "our DFT code", "structure_from": "r²SCAN+rVV10", "calculation": "the electrons' response", "qualified_as": {"electronic permittivity": "on the structure from r²SCAN+rVV10", "refractive index": "on the structure from r²SCAN+rVV10, of the electrons alone, at long wavelengths"}, "values": {"electronic permittivity": 7.04, "refractive index": 2.65}, "minus_measured": {"electronic permittivity": -0.17, "refractive index": -0.02}, "vCPU_hours": 0.79, "longest_run": "Our DFT code, HSE06 DFPT permittivity and Born charges with their ground state (2 atoms, 5×5×5 k-mesh, 8×8×8 non-uniform k-mesh for the field's response in a reduced basis, 3×3×3 k-mesh for the exact exchange in that response): 2.9 min on 16 vCPUs (Intel Xeon)"}, {"method": "HSE06+D3", "program": "our DFT code", "structure_from": "HSE06+D3", "calculation": "the dielectric response", "qualified_as": {"refractive index": "of the electrons alone, at long wavelengths"}, "values": {"static permittivity": 9.52, "electronic permittivity": 7.01, "refractive index": 2.65}, "minus_measured": {"static permittivity": -0.79, "electronic permittivity": -0.2, "refractive index": -0.02}, "vCPU_hours": 0.66, "longest_run": "Our DFT code, HSE06+D3 DFPT Γ-point phonons with their ground state (2 atoms, 7×7×7 k-mesh): 54 s on 16 vCPUs (Intel Xeon)"}, {"method": "HSEsol", "program": "our DFT code", "structure_from": "HSEsol", "calculation": "the dielectric response", "qualified_as": {"refractive index": "of the electrons alone, at long wavelengths"}, "values": {"static permittivity": 9.95, "electronic permittivity": 7.21, "refractive index": 2.68}, "minus_measured": {"static permittivity": -0.36, "electronic permittivity": 0.0, "refractive index": 0.01}, "vCPU_hours": 2.2, "longest_run": "Our DFT code, HSEsol DFPT permittivity and Born charges with their ground state (2 atoms, 5×5×5 k-mesh, 8×8×8 non-uniform k-mesh for the field's response in a reduced basis, 3×3×3 k-mesh for the exact exchange in that response): 4.1 min on 16 vCPUs (Intel Xeon)"}, {"method": "PBE0", "program": "our DFT code", "structure_from": "PBE0", "calculation": "the dielectric response", "qualified_as": {"refractive index": "of the electrons alone, at long wavelengths"}, "caution": "Some of these results are doubtful; see the notes after them.", "values": {"static permittivity": 10.1, "electronic permittivity": 6.96, "refractive index": 2.64}, "minus_measured": {"static permittivity": -0.2, "electronic permittivity": -0.25, "refractive index": -0.03}, "vCPU_hours": 2.3, "longest_run": "Our DFT code, PBE0 DFPT Γ-point phonons with their ground state (2 atoms, 7×7×7 k-mesh): 4.7 min on 16 vCPUs (Intel Xeon)"}, {"method": "r²SCAN+rVV10 with independent particles and HSE06's gap", "program": "our DFT code", "structure_from": "r²SCAN+rVV10", "calculation": "an absorption spectrum", "qualified_as": {"refractive index": "at long wavelengths"}, "values": {"electronic permittivity": 7.17, "refractive index": 2.68}, "minus_measured": {"electronic permittivity": -0.04, "refractive index": 0.01}, "vCPU_hours": 0.078, "longest_run": "Our DFT code, HSE06 single point (2 atoms, 6×6×6 k-mesh): 14 s on 16 vCPUs (Intel Xeon)"}, {"method": "r²SCAN0", "program": "our DFT code", "structure_from": "r²SCAN0", "calculation": "the dielectric response", "qualified_as": {"refractive index": "of the electrons alone, at long wavelengths"}, "caution": "Some of these results are doubtful; see the notes after them.", "values": {"static permittivity": 9.68, "electronic permittivity": 6.58, "refractive index": 2.56}, "minus_measured": {"static permittivity": -0.63, "electronic permittivity": -0.63, "refractive index": -0.11}, "vCPU_hours": 1.4, "longest_run": "Our DFT code, r²SCAN0 DFPT permittivity and Born charges with their ground state (2 atoms, 432 k-points): 80 s on 32 vCPUs (Intel Xeon)"}, {"method": "r²SCANh", "program": "our DFT code", "structure_from": "r²SCANh", "calculation": "the dielectric response", "qualified_as": {"refractive index": "of the electrons alone, at long wavelengths"}, "caution": "Some of these results are doubtful; see the notes after them.", "values": {"static permittivity": 10.2, "electronic permittivity": 7.06, "refractive index": 2.66}, "minus_measured": {"static permittivity": -0.1, "electronic permittivity": -0.15, "refractive index": -0.01}, "vCPU_hours": 1.3, "longest_run": "Our DFT code, r²SCANh DFPT Γ-point phonons with their ground state (2 atoms, 7×7×7 k-mesh): 95 s on 16 vCPUs (Intel Xeon)"}], "GW and the Bethe–Salpeter equation": [{"method": "r²SCAN+rVV10 with independent particles and G₀W₀'s gap", "program": "our DFT code", "structure_from": "r²SCAN+rVV10", "calculation": "an absorption spectrum", "qualified_as": {"refractive index": "at long wavelengths"}, "notes": ["A shift to G₀W₀'s gap, with no excitons to draw the absorption back down, tends to make the index and its dispersion too low, most where the gap is wide."], "values": {"electronic permittivity": 6.89, "refractive index": 2.62}, "minus_measured": {"electronic permittivity": -0.32, "refractive index": -0.05}, "vCPU_hours": 1.2, "longest_run": "Our DFT code, G₀W₀@r²SCAN quasiparticle energies with their ground state (2 atoms, 2×2×2 k-mesh, 2,331 bands, 600 eV screening cutoff): 3.6 min on 16 vCPUs (Intel Xeon)"}]}, "without_a_value": [{"methods": ["the dielectric response, on BLYP in our DFT code"], "why": "It ran, and gave no value of this that we count. Its report says: This tool's values are printed only as calculated, and are too unsure to count as results. In BLYP the least direct gap is only 0.28 eV, which is under the limit that we set for relying on the response to a field."}], "notes_on_the_results": {"notes_on_several_methods": [{"methods": ["LDA", "PBE", "PBEsol in our DFT code, on the structure from PBEsol", "revPBE", "RPBE", "PBE+D3", "revPBE+D3", "r²SCAN in our DFT code, on the structure from r²SCAN", "r²SCAN+D3"], "note": "The k-mesh may be coarse for the vibrations. It wasn't refined further, since a small error in their forces would change the static permittivity by under 4%."}, {"methods": ["B3LYP", "PBE0", "r²SCAN0", "r²SCANh"], "note": "The field's k-mesh was a little too coarse. So the response is corrected by two thirds of the change that r²SCAN shows from that mesh to a converged one, since HSE06's electronic permittivity changed by about that share in our tests."}]}}